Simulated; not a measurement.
{"formula": "HfPt", "space_group": "Cmcm", "property": "formation and cohesive energy", "units": {"formation energy": "eV per atom", "cohesive energy": "eV per atom"}, "notes": ["A measured enthalpy of formation is usually for about 298 K, and from the elements in their standard states. It includes zero-point motion and the heat that the compound and its elements take up from 0 K, which a calculated formation energy leaves out.", "The starting structure is a calculated one from the Materials Project, with 4 atoms in the primitive cell.", "A method without structure_from relaxed the crystal itself. Its time sums all of its runs on this crystal, with any search of magnetic orders. A method with structure_from starts from that ground state, whose runs its time leaves out, and so does one with relaxed_again_from, which then relaxes the crystal by its own method. Runs on elements and free atoms, which many crystals share, are mostly left out too. Machines differ, so like runs' times can differ severalfold. K-points are counted before symmetry."], "notes_on_several_methods": [{"methods": ["r²SCAN in our DFT code", "r²SCAN in VASP 6.6.1", "r²SCAN+rVV10", "r²SCAN+rVV10, corrected for spin–orbit coupling", "r²SCAN, corrected for spin–orbit coupling"], "note": "In tests, the formation energies of hafnium's oxides and nitrides differed by up to 0.07 eV per atom between programs that used the same functional."}], "measured": [{"quantity": "enthalpy of formation", "value": -1.171, "conditions": "give or take 0.062, taken here to be of the form with space group Cmcm", "source": "quoted by Krarcha et al., Diffusion and Defect Data, 2016"}, {"quantity": "cohesive energy", "value": 7.31, "conditions": "as an enthalpy, which we made from the first enthalpy of formation above and the elements' measured enthalpies of atomisation at 298 K", "source": "for the elements, Li, A Compendium of Geochemistry, 2000, Table I-2, mostly from the NBS tables of 1982", "remark": "Vibrations, and the free atoms' spin–orbit coupling, usually put such a value below the cohesive energy that is calculated without them, most of all with light or with heavy elements."}], "calculated": {"learned potentials": [{"method": "MACE-MPA-0 (a learned potential that was trained on PBE), at its own relaxed structure and not DFT's", "program": "UPET 0.3.1; MACE 0.3.16; ASE 3.30", "values": {"formation energy": -1.143}, "minus_measured": {"formation energy": 0.028}, "vCPU_hours": 0.39, "longest_run": "The learned potentials MACE-MPA-0, PET-MAD, PET-OMat and PET-OMATPES, relaxation in each (34 atoms): 50 s on 4 vCPUs (AMD EPYC)", "time_is_shared_with": ["PET-MAD", "PET-OMATPES", "PET-OMat"]}, {"method": "PET-MAD (a learned potential that was trained on r²SCAN), at its own relaxed structure and not DFT's", "program": "UPET 0.3.1; MACE 0.3.16; ASE 3.30", "values": {"formation energy": -1.221}, "minus_measured": {"formation energy": -0.05}, "vCPU_hours": 0.39, "longest_run": "The learned potentials MACE-MPA-0, PET-MAD, PET-OMat and PET-OMATPES, relaxation in each (34 atoms): 50 s on 4 vCPUs (AMD EPYC)", "time_is_shared_with": ["PET-OMATPES", "PET-OMat", "MACE-MPA-0"]}, {"method": "PET-OMat (a learned potential that was trained on PBE), at its own relaxed structure and not DFT's", "program": "UPET 0.3.1; MACE 0.3.16; ASE 3.30", "values": {"formation energy": -1.152}, "minus_measured": {"formation energy": 0.019}, "vCPU_hours": 0.39, "longest_run": "The learned potentials MACE-MPA-0, PET-MAD, PET-OMat and PET-OMATPES, relaxation in each (34 atoms): 50 s on 4 vCPUs (AMD EPYC)", "time_is_shared_with": ["PET-MAD", "PET-OMATPES", "MACE-MPA-0"]}, {"method": "PET-OMATPES (a learned potential that was trained on r²SCAN), at its own relaxed structure and not DFT's", "program": "UPET 0.3.1; MACE 0.3.16; ASE 3.30", "values": {"formation energy": -1.243}, "minus_measured": {"formation energy": -0.072}, "vCPU_hours": 0.39, "longest_run": "The learned potentials MACE-MPA-0, PET-MAD, PET-OMat and PET-OMATPES, relaxation in each (34 atoms): 50 s on 4 vCPUs (AMD EPYC)", "time_is_shared_with": ["PET-MAD", "PET-OMat", "MACE-MPA-0"]}], "the local density approximation": [{"method": "LDA", "program": "our DFT code", "notes": ["Its PAW files were made for PBE, and in tests two programs' LDA formation energies typically differed by 0.01 eV per atom, and by 0.02 in oxides."], "values": {"formation energy": -1.128}, "minus_measured": {"formation energy": 0.043}, "vCPU_hours": 0.14, "longest_run": "Our DFT code, LDA relaxation (4 atoms, 3,000 k-points, 5 steps): 19 s on 16 vCPUs (Intel Xeon)"}], "GGAs": [{"method": "AM05", "program": "VASP 6.6.1", "values": {"formation energy": -1.101}, "minus_measured": {"formation energy": 0.07}}, {"method": "BLYP", "program": "our DFT code", "values": {"formation energy": -1.208}, "minus_measured": {"formation energy": -0.037}, "vCPU_hours": 0.18, "longest_run": "Our DFT code, BLYP relaxation (4 atoms, 2,700 k-points, 5 steps): 28 s on 16 vCPUs (AMD EPYC)"}, {"method": "PBE", "program": "VASP 6.6.1", "values": {"formation energy": -1.127}, "minus_measured": {"formation energy": 0.044}}, {"method": "PBE", "program": "our DFT code", "values": {"formation energy": -1.117}, "minus_measured": {"formation energy": 0.054}, "vCPU_hours": 0.15, "longest_run": "Our DFT code, PBE relaxation (4 atoms, 3,000 k-points, 5 steps): 21 s on 16 vCPUs (Intel Xeon)"}, {"method": "PBEsol", "program": "our DFT code", "values": {"formation energy": -1.113}, "minus_measured": {"formation energy": 0.058}, "vCPU_hours": 0.14, "longest_run": "Our DFT code, PBEsol single point with band energies (4 atoms, 576 k-points, bands at 490 k-points): 23 s on 4 vCPUs (Intel Xeon)"}, {"method": "PBEsol", "program": "VASP 6.6.1", "values": {"formation energy": -1.128}, "minus_measured": {"formation energy": 0.043}}, {"method": "revPBE", "program": "our DFT code", "values": {"formation energy": -1.115}, "minus_measured": {"formation energy": 0.056}, "vCPU_hours": 0.18, "longest_run": "Our DFT code, revPBE relaxation (4 atoms, 3,000 k-points, 5 steps): 24 s on 16 vCPUs (AMD EPYC)"}, {"method": "RPBE", "program": "our DFT code", "values": {"formation energy": -1.114}, "minus_measured": {"formation energy": 0.057}, "vCPU_hours": 0.13, "longest_run": "Our DFT code, RPBE relaxation (4 atoms, 3,000 k-points, 5 steps): 17 s on 16 vCPUs (Intel Xeon)"}], "GGAs with dispersion forces": [{"method": "BEEF-vdW", "program": "VASP 6.6.1", "notes": ["Its formation energy is from hcp Hf (space group P6_3/mmc) and fcc Pt (space group Fm-3m, ferromagnetic in BEEF-vdW, unlike the real metal)."], "values": {"formation energy": -1.069}, "minus_measured": {"formation energy": 0.102}}, {"method": "optB86b-vdW", "program": "VASP 6.6.1", "values": {"formation energy": -1.141}, "minus_measured": {"formation energy": 0.03}}, {"method": "optB88-vdW", "program": "VASP 6.6.1", "values": {"formation energy": -1.174}, "minus_measured": {"formation energy": -0.003}}, {"method": "PBE+D3", "program": "our DFT code", "values": {"formation energy": -1.091}, "minus_measured": {"formation energy": 0.08}, "vCPU_hours": 0.11, "longest_run": "Our DFT code, PBE+D3 relaxation (4 atoms, 3,000 k-points, 6 steps): 13 s on 16 vCPUs (AMD EPYC)"}, {"method": "rev-vdW-DF2", "program": "VASP 6.6.1", "values": {"formation energy": -1.143}, "minus_measured": {"formation energy": 0.028}}, {"method": "revPBE+D3", "program": "our DFT code", "values": {"formation energy": -1.059}, "minus_measured": {"formation energy": 0.112}, "vCPU_hours": 0.16, "longest_run": "Our DFT code, revPBE+D3 relaxation (4 atoms, 3,000 k-points, 6 steps): 22 s on 16 vCPUs (AMD EPYC)"}, {"method": "rVV10", "program": "VASP 6.6.1", "values": {"formation energy": -1.083}, "minus_measured": {"formation energy": 0.088}}, {"method": "vdW-DF-cx", "program": "VASP 6.6.1", "values": {"formation energy": -1.132}, "minus_measured": {"formation energy": 0.039}}, {"method": "vdW-DF2", "program": "VASP 6.6.1", "values": {"formation energy": -1.136}, "minus_measured": {"formation energy": 0.035}}, {"method": "vdW-DF3-opt2", "program": "VASP 6.6.1", "values": {"formation energy": -1.142}, "minus_measured": {"formation energy": 0.029}}, {"method": "BEEF-vdW, with its ensemble's spread", "program": "VASP 6.6.1", "relaxed_again_from": "r²SCAN", "uncertainty_of_the_calculation": {"formation energy": 0.18}, "values": {"formation energy": -1.069}, "minus_measured": {"formation energy": 0.102}}], "meta-GGAs": [{"method": "LAK", "program": "VASP 6.6.1", "notes": ["Its formation energy is from hcp Hf (space group P6_3/mmc) and fcc Pt (space group Fm-3m, ferromagnetic in LAK, unlike the real metal)."], "values": {"formation energy": -1.207}, "minus_measured": {"formation energy": -0.036}}, {"method": "MS2", "program": "VASP 6.6.1", "values": {"formation energy": -1.115}, "minus_measured": {"formation energy": 0.056}}, {"method": "OFR2", "program": "VASP 6.6.1", "notes": ["In our tests this functional took one or more elements, which it isn't run on, to energies that seem too low by over 0.1 eV per atom. A compound could do the same."], "values": {"formation energy": -1.183}, "minus_measured": {"formation energy": -0.012}}, {"method": "revTPSS", "program": "VASP 6.6.1", "notes": ["In our tests this functional took one or more elements, which it isn't run on, to energies that seem too low by over 0.1 eV per atom. A compound could do the same."], "values": {"formation energy": -1.072}, "minus_measured": {"formation energy": 0.099}}, {"method": "r²SCAN", "program": "our DFT code", "values": {"formation energy": -1.221, "cohesive energy": 7.24}, "minus_measured": {"formation energy": -0.05, "cohesive energy": -0.07}, "vCPU_hours": 0.14, "H100_GPU_hours": 0.0011, "longest_run": "Our DFT code, r²SCAN single point with band energies (4 atoms, 576 k-points, bands at 490 k-points): 18 s on 4 vCPUs (AMD EPYC 9R45)"}, {"method": "r²SCAN", "program": "VASP 6.6.1", "values": {"formation energy": -1.241, "cohesive energy": 7.28}, "minus_measured": {"formation energy": -0.07, "cohesive energy": -0.03}}, {"method": "r²SCAN", "program": "ABINIT 10.8.3", "values": {"formation energy": -1.256}, "minus_measured": {"formation energy": -0.085}}, {"method": "r²SCAN+D3", "program": "our DFT code", "values": {"formation energy": -1.211}, "minus_measured": {"formation energy": -0.04}, "vCPU_hours": 0.18, "longest_run": "Our DFT code, r²SCAN+D3 single point with band energies (4 atoms, 576 k-points, bands at 490 k-points): 28 s on 4 vCPUs (Intel Xeon)"}, {"method": "r²SCAN+D4", "program": "our DFT code", "values": {"formation energy": -1.203}, "minus_measured": {"formation energy": -0.032}, "vCPU_hours": 0.11, "longest_run": "Our DFT code, r²SCAN+D4 single point (4 atoms, 144 k-points, spin-polarised): 14 s on 4 vCPUs (Intel Xeon)"}, {"method": "r²SCAN+rVV10", "program": "our DFT code", "values": {"formation energy": -1.21, "cohesive energy": 7.61}, "minus_measured": {"formation energy": -0.039, "cohesive energy": 0.3}, "vCPU_hours": 0.23, "longest_run": "Our DFT code, r²SCAN+rVV10 relaxation (4 atoms, 3,000 k-points, 5 steps): 20 s on 16 vCPUs (Intel Xeon)"}, {"method": "r²SCAN-L", "program": "VASP 6.6.1", "notes": ["In our tests this functional took one or more elements, which it isn't run on, to energies that seem too low by over 0.1 eV per atom. A compound could do the same."], "values": {"formation energy": -1.144}, "minus_measured": {"formation energy": 0.027}}, {"method": "SCAN", "program": "VASP 6.6.1", "notes": ["Its formation energy is from hcp Hf (space group P6_3/mmc) and fcc Pt (space group Fm-3m, ferromagnetic in SCAN, unlike the real metal)."], "values": {"formation energy": -1.381}, "minus_measured": {"formation energy": -0.21}}, {"method": "r²SCAN+rVV10, corrected for spin–orbit coupling", "program": "our DFT code", "structure_from": "r²SCAN+rVV10", "spin_orbit_shift_from": {"formation energy": "r²SCAN+rVV10+SOC in our DFT code", "cohesive energy": "r²SCAN+rVV10+SOC in our DFT code"}, "values": {"formation energy": -1.207, "cohesive energy": 7.17}, "minus_measured": {"formation energy": -0.036, "cohesive energy": -0.14}, "vCPU_hours": 0.12, "longest_run": "Our DFT code, r²SCAN+rVV10+SOC single point with density of states (4 atoms, 1,944 k-points): 28 s on 16 vCPUs (AMD EPYC)"}, {"method": "r²SCAN, corrected for spin–orbit coupling", "program": "our DFT code", "structure_from": "r²SCAN", "spin_orbit_shift_from": {"formation energy": "r²SCAN+SOC in our DFT code", "cohesive energy": "r²SCAN+SOC in our DFT code"}, "values": {"formation energy": -1.218, "cohesive energy": 6.8}, "minus_measured": {"formation energy": -0.047, "cohesive energy": -0.51}, "H100_GPU_hours": 0.00095, "longest_run": "Our DFT code, r²SCAN+SOC single point with density of states (4 atoms, 1,944 k-points): 3 s on one H100 GPU"}], "hybrid functionals": [{"method": "B3LYP", "program": "our DFT code", "values": {"formation energy": -1.329}, "minus_measured": {"formation energy": -0.158}, "vCPU_hours": 3.8, "H100_GPU_hours": 0.0011, "longest_run": "Our DFT code, B3LYP relaxation (4 atoms, 324 k-points, 9 steps): 6.4 min on 16 vCPUs (AMD EPYC)", "notes_on_the_results": {"notes": ["Its formation energy is from hcp Hf (space group P6_3/mmc) and fcc Pt (space group Fm-3m, ferromagnetic in the lowest state that our search found in B3LYP, unlike the real metal)."]}}, {"method": "HSE06", "program": "our DFT code", "notes": ["Its formation energy is from hcp Hf (space group P6_3/mmc) and fcc Pt (space group Fm-3m, ferromagnetic in the lowest state that our search found in HSE06, unlike the real metal; the moments lower it by about 40 meV per atom)."], "values": {"formation energy": -1.263}, "minus_measured": {"formation energy": -0.092}, "vCPU_hours": 3.1, "H100_GPU_hours": 0.0011, "longest_run": "Our DFT code, HSE06 relaxation (4 atoms, 324 k-points, 6 steps): 5.3 min on 16 vCPUs (AMD EPYC)"}, {"method": "HSE06", "program": "VASP 6.6.1", "notes": ["Its formation energy is from hcp Hf (space group P6_3/mmc) and fcc Pt (space group Fm-3m, ferromagnetic in the lowest state that our search found in HSE06, unlike the real metal; the moments lower it by about 40 meV per atom)."], "values": {"formation energy": -1.278}, "minus_measured": {"formation energy": -0.107}}, {"method": "HSE06+D3", "program": "our DFT code", "values": {"formation energy": -1.249}, "minus_measured": {"formation energy": -0.078}, "vCPU_hours": 2.9, "longest_run": "Our DFT code, HSE06+D3 relaxation (4 atoms, 324 k-points, 7 steps): 5.8 min on 16 vCPUs (Intel Xeon)", "notes_on_the_results": {"notes": ["Its formation energy is from hcp Hf (space group P6_3/mmc) and fcc Pt (space group Fm-3m, ferromagnetic in the lowest state that our search found in HSE06+D3, unlike the real metal; the moments lower it by about 40 meV per atom)."]}}, {"method": "HSEsol", "program": "our DFT code", "values": {"formation energy": -1.265}, "minus_measured": {"formation energy": -0.094}, "vCPU_hours": 3.0, "H100_GPU_hours": 0.0011, "longest_run": "Our DFT code, HSEsol relaxation (4 atoms, 324 k-points, 7 steps): 5.9 min on 16 vCPUs (Intel Xeon)", "notes_on_the_results": {"notes": ["Its formation energy is from hcp Hf (space group P6_3/mmc) and fcc Pt (space group Fm-3m, ferromagnetic in the lowest state that our search found in HSEsol, unlike the real metal)."]}}, {"method": "PBE0", "program": "our DFT code", "values": {"formation energy": -1.269}, "minus_measured": {"formation energy": -0.098}, "vCPU_hours": 8.6, "H100_GPU_hours": 0.0011, "longest_run": "Our DFT code, PBE0 single point (4 atoms, 324 k-points, spin-polarised): 22 min on 16 vCPUs (Intel Xeon)", "notes_on_the_results": {"notes": ["Its formation energy is from hcp Hf (space group P6_3/mmc) and fcc Pt (space group Fm-3m, ferromagnetic in the lowest state that our search found in PBE0, unlike the real metal)."]}}, {"method": "r²SCANh", "program": "our DFT code", "values": {"formation energy": -1.282}, "minus_measured": {"formation energy": -0.111}, "vCPU_hours": 4.4, "H100_GPU_hours": 0.0011, "longest_run": "Our DFT code, r²SCANh relaxation (4 atoms, 324 k-points, 6 steps): 6.5 min on 16 vCPUs (Intel Xeon)", "notes_on_the_results": {"notes": ["Its formation energy is from hcp Hf (space group P6_3/mmc) and fcc Pt (space group Fm-3m, ferromagnetic in the lowest state that our search found in r²SCANh, unlike the real metal)."]}}, {"method": "HSE06, corrected for spin–orbit coupling", "program": "our DFT code", "structure_from": "HSE06", "spin_orbit_shift_from": {"formation energy": "r²SCAN+SOC in our DFT code"}, "notes": ["Its formation energy is from hcp Hf (space group P6_3/mmc) and fcc Pt (space group Fm-3m, ferromagnetic in the lowest state that our search found in HSE06, unlike the real metal; the moments lower it by about 40 meV per atom)."], "values": {"formation energy": -1.259}, "minus_measured": {"formation energy": -0.088}, "vCPU_hours": 0.16, "longest_run": "Our DFT code, r²SCAN+SOC single point with density of states (4 atoms, 1,944 k-points): 35 s on 16 vCPUs (Intel Xeon)"}], "the RPA": [{"method": "RPA", "program": "VASP 6.6.1", "structure_from": "r²SCAN", "uncertainty_of_the_calculation": {"formation energy": 0.03, "cohesive energy": 0.19}, "notes": ["The RPA's orbitals, r²SCAN's and not PBEsol's, were chosen here partly because they matched measured energies and volumes slightly better, in tests that may have included this crystal."], "values": {"formation energy": -1.14, "cohesive energy": 7.11}, "minus_measured": {"formation energy": 0.03, "cohesive energy": -0.2}}]}, "without_a_value": [{"methods": ["AFQMC on cohesion, on r²SCAN in our DFT code"], "why": "Our set-up doesn't run it: AFQMC isn't set up for Hf, for want of an atomic dataset with which its Hartree–Fock and RPA parts are known to be sound."}, {"methods": ["diffusion Monte Carlo on cohesion, on r²SCAN in our DFT code"], "why": "Our set-up doesn't run it: This tool has no energy for a free atom of Hf."}]}